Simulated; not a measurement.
{"formula": "NaI", "space_group": "Fm-3m", "property": "stiffness", "units": {"bulk modulus": "GPa", "isotropic shear modulus": "GPa", "elastic constant C₁₁": "GPa", "elastic constant C₁₂": "GPa", "elastic constant C₄₄": "GPa"}, "notes": ["Crystals usually soften as they warm, so a modulus that is measured at room temperature tends to lie below the true one at 0 K.", "Where a quantity has two measured values, the differences are from the first that is of the same thing as the calculation.", "The starting structure is a measured one from the Crystallography Open Database, with 2 atoms in the primitive cell.", "A method without structure_from relaxed the crystal itself. Its time sums all of its runs on this crystal, with any search of magnetic orders. A method with structure_from starts from that ground state, whose runs its time leaves out, and so does one with relaxed_again_from, which then relaxes the crystal by its own method. Runs on elements and free atoms, which many crystals share, are mostly left out too. Machines differ, so like runs' times can differ severalfold. K-points are counted before symmetry."], "measured": [{"quantity": "bulk modulus", "value": 17.9, "conditions": "at 4.2 K", "source": "quoted by Doll and Stoll, arXiv:cond-mat/9801031, 1998"}, {"quantity": "bulk modulus", "value": 16.1, "conditions": "at room temperature, from an average of tabulated values", "source": "assessed by Solovyeva and von Lilienfeld, arXiv:1605.08080, 2016"}, {"quantity": "isotropic shear modulus", "value": 8.59, "source": "quoted by Toher et al., arXiv:1611.05714, 2016"}, {"quantity": "isotropic Poisson's ratio", "value": 0.274, "conditions": "the higher of two values from different authors, at 298 K", "source": "quoted by Belomestnykh et al., 2004"}, {"quantity": "elastic constant C₁₁", "value": 30.1, "conditions": "at 300 K, on a single crystal", "source": "quoted by Belomestnykh et al., 2013"}, {"quantity": "elastic constant C₁₂", "value": 9.12, "conditions": "at 300 K, on a single crystal", "source": "quoted by Belomestnykh et al., 2013"}, {"quantity": "elastic constant C₄₄", "value": 7.33, "conditions": "at 300 K, on a single crystal", "source": "quoted by Belomestnykh et al., 2013"}], "calculated": {"learned potentials": [{"method": "PET-MAD, Reuss's bound at 300 K, on a structure that the potential relaxed and DFT didn't", "program": "the learned potential PET-MAD", "relaxed_again_from": "r²SCAN+rVV10", "calculation": "quasi-harmonic phonons in a learned potential", "values": {"bulk modulus": 15.8}, "details": {"bulk modulus": "and 18.2 at 0 K without vibrations"}, "minus_measured": {"bulk modulus": -2.1}, "vCPU_hours": 0.046, "longest_run": "The learned potential PET-MAD, relaxation, and quasi-harmonic phonons in supercells (2-atom unit cell): 28 s on 4 vCPUs (AMD EPYC)"}, {"method": "PET-OMAD, Reuss's bound at 300 K, on a structure that the potential relaxed and DFT didn't", "program": "the learned potential PET-OMAD", "relaxed_again_from": "r²SCAN+rVV10", "calculation": "quasi-harmonic phonons in a learned potential", "values": {"bulk modulus": 13.3}, "details": {"bulk modulus": "and 15.9 at 0 K without vibrations"}, "minus_measured": {"bulk modulus": -4.6}, "vCPU_hours": 0.051, "longest_run": "The learned potential PET-OMAD, relaxation, and quasi-harmonic phonons in supercells (2-atom unit cell): 36 s on 4 vCPUs (AMD EPYC)"}, {"method": "PET-OMat, Reuss's bound at 300 K, on a structure that the potential relaxed and DFT didn't", "program": "the learned potential PET-OMat", "relaxed_again_from": "r²SCAN+rVV10", "calculation": "quasi-harmonic phonons in a learned potential", "values": {"bulk modulus": 14.7}, "details": {"bulk modulus": "and 14.3 at 0 K without vibrations"}, "minus_measured": {"bulk modulus": -3.2}, "vCPU_hours": 0.038, "longest_run": "The learned potential PET-OMat, relaxation, and quasi-harmonic phonons in supercells (2-atom unit cell): 24 s on 4 vCPUs (AMD EPYC)"}], "the local density approximation": [{"method": "LDA", "program": "our DFT code", "structure_from": "LDA", "calculation": "small strains", "values": {"bulk modulus": 20.8, "isotropic shear modulus": 10.8, "isotropic Poisson's ratio": 0.279, "elastic constant C₁₁": 44.4, "elastic constant C₁₂": 9.0, "elastic constant C₄₄": 7.6}, "minus_measured": {"bulk modulus": 2.9, "isotropic shear modulus": 2.2, "isotropic Poisson's ratio": 0.005, "elastic constant C₁₁": 14.3, "elastic constant C₁₂": -0.12, "elastic constant C₄₄": 0.27}, "vCPU_hours": 0.0089, "longest_run": "Our DFT code, LDA relaxation in a fixed cell for the elastic constants (2 atoms, 7×7×7 k-mesh, 1 step): 4 s on 4 vCPUs (Intel Xeon)"}], "GGAs": [{"method": "AM05", "program": "VASP 6.6.1", "structure_from": "AM05", "calculation": "small strains", "values": {"bulk modulus": 14.1, "isotropic shear modulus": 8.07, "isotropic Poisson's ratio": 0.259, "elastic constant C₁₁": 28.2, "elastic constant C₁₂": 7.0, "elastic constant C₄₄": 6.7}, "minus_measured": {"bulk modulus": -3.8, "isotropic shear modulus": -0.52, "isotropic Poisson's ratio": -0.015, "elastic constant C₁₁": -1.9, "elastic constant C₁₂": -2.12, "elastic constant C₄₄": -0.63}}, {"method": "BLYP", "program": "our DFT code", "structure_from": "BLYP", "calculation": "small strains", "values": {"bulk modulus": 13.1, "isotropic shear modulus": 7.26, "isotropic Poisson's ratio": 0.266, "elastic constant C₁₁": 22.6, "elastic constant C₁₂": 8.3, "elastic constant C₄₄": 7.3}, "minus_measured": {"bulk modulus": -4.8, "isotropic shear modulus": -1.33, "isotropic Poisson's ratio": -0.008, "elastic constant C₁₁": -7.5, "elastic constant C₁₂": -0.82, "elastic constant C₄₄": -0.03}, "vCPU_hours": 0.0044, "longest_run": "Our DFT code, BLYP relaxation in a fixed cell for the elastic constants (2 atoms, 6×6×6 k-mesh, 1 step): 2 s on 4 vCPUs (Intel Xeon)"}, {"method": "PBE", "program": "our DFT code", "structure_from": "PBE", "calculation": "small strains", "values": {"bulk modulus": 15.1, "isotropic shear modulus": 8.37, "isotropic Poisson's ratio": 0.267, "elastic constant C₁₁": 29.6, "elastic constant C₁₂": 7.9, "elastic constant C₄₄": 7.0}, "minus_measured": {"bulk modulus": -2.8, "isotropic shear modulus": -0.22, "isotropic Poisson's ratio": -0.007, "elastic constant C₁₁": -0.5, "elastic constant C₁₂": -1.22, "elastic constant C₄₄": -0.33}, "vCPU_hours": 0.0033, "longest_run": "Our DFT code, PBE relaxation in a fixed cell for the elastic constants (2 atoms, 7×7×7 k-mesh, 1 step): 2 s on 4 vCPUs (Intel Xeon)"}, {"method": "PBEsol", "program": "our DFT code", "structure_from": "PBEsol", "calculation": "small strains", "values": {"bulk modulus": 17.0, "isotropic shear modulus": 9.17, "isotropic Poisson's ratio": 0.272, "elastic constant C₁₁": 35.9, "elastic constant C₁₂": 7.6, "elastic constant C₄₄": 6.8}, "minus_measured": {"bulk modulus": -0.9, "isotropic shear modulus": 0.58, "isotropic Poisson's ratio": -0.002, "elastic constant C₁₁": 5.8, "elastic constant C₁₂": -1.52, "elastic constant C₄₄": -0.53}, "vCPU_hours": 0.0067, "longest_run": "Our DFT code, PBEsol relaxation in a fixed cell for the elastic constants (2 atoms, 7×7×7 k-mesh, 1 step): 4 s on 4 vCPUs (Intel Xeon)"}, {"method": "PBEsol, Reuss's bound at 300 K, on the crystal relaxed again in that", "program": "Our DFT code; the learned potential PET-OMAD; the learned potential PET-MAD; the learned potential PET-OMat", "relaxed_again_from": "r²SCAN+rVV10", "calculation": "quasi-harmonic phonons", "notes": ["Learned potentials only chose its wavevectors and screened its stability."], "values": {"bulk modulus": 14.3}, "details": {"bulk modulus": "and 17.1 at 0 K without vibrations"}, "minus_measured": {"bulk modulus": -3.6}, "vCPU_hours": 0.25, "longest_run": "Our DFT code, PBEsol single point (8 atoms, 45 k-points): 17 s on 4 vCPUs (Intel Xeon)"}, {"method": "revPBE", "program": "our DFT code", "structure_from": "revPBE", "calculation": "small strains", "values": {"bulk modulus": 12.3, "isotropic shear modulus": 7.11, "isotropic Poisson's ratio": 0.258, "elastic constant C₁₁": 22.6, "elastic constant C₁₂": 7.2, "elastic constant C₄₄": 6.7}, "minus_measured": {"bulk modulus": -5.6, "isotropic shear modulus": -1.48, "isotropic Poisson's ratio": -0.016, "elastic constant C₁₁": -7.5, "elastic constant C₁₂": -1.92, "elastic constant C₄₄": -0.63}, "vCPU_hours": 0.0044, "longest_run": "Our DFT code, revPBE relaxation in a fixed cell for the elastic constants (2 atoms, 6×6×6 k-mesh, 1 step): 2 s on 4 vCPUs (Intel Xeon)"}, {"method": "RPBE", "program": "our DFT code", "structure_from": "RPBE", "calculation": "small strains", "values": {"bulk modulus": 12.3, "isotropic shear modulus": 7.07, "isotropic Poisson's ratio": 0.259, "elastic constant C₁₁": 22.1, "elastic constant C₁₂": 7.4, "elastic constant C₄₄": 6.9}, "minus_measured": {"bulk modulus": -5.6, "isotropic shear modulus": -1.52, "isotropic Poisson's ratio": -0.015, "elastic constant C₁₁": -8.0, "elastic constant C₁₂": -1.72, "elastic constant C₄₄": -0.43}, "vCPU_hours": 0.0044, "longest_run": "Our DFT code, RPBE relaxation in a fixed cell for the elastic constants (2 atoms, 6×6×6 k-mesh, 1 step): 2 s on 4 vCPUs (Intel Xeon)"}], "GGAs with dispersion forces": [{"method": "BEEF-vdW", "program": "VASP 6.6.1", "structure_from": "BEEF-vdW", "calculation": "small strains", "values": {"bulk modulus": 16.0, "isotropic shear modulus": 9.57, "isotropic Poisson's ratio": 0.25, "elastic constant C₁₁": 32.4, "elastic constant C₁₂": 7.7, "elastic constant C₄₄": 8.1}, "minus_measured": {"bulk modulus": -1.9, "isotropic shear modulus": 0.98, "isotropic Poisson's ratio": -0.024, "elastic constant C₁₁": 2.3, "elastic constant C₁₂": -1.42, "elastic constant C₄₄": 0.77}}, {"method": "optB86b-vdW", "program": "VASP 6.6.1", "structure_from": "optB86b-vdW", "calculation": "small strains", "values": {"bulk modulus": 17.3, "isotropic shear modulus": 10.0, "isotropic Poisson's ratio": 0.257, "elastic constant C₁₁": 37.6, "elastic constant C₁₂": 7.1, "elastic constant C₄₄": 7.5}, "minus_measured": {"bulk modulus": -0.6, "isotropic shear modulus": 1.4, "isotropic Poisson's ratio": -0.017, "elastic constant C₁₁": 7.5, "elastic constant C₁₂": -2.02, "elastic constant C₄₄": 0.17}}, {"method": "optB88-vdW", "program": "VASP 6.6.1", "structure_from": "optB88-vdW", "calculation": "small strains", "values": {"bulk modulus": 17.6, "isotropic shear modulus": 10.1, "isotropic Poisson's ratio": 0.26, "elastic constant C₁₁": 37.5, "elastic constant C₁₂": 7.7, "elastic constant C₄₄": 7.7}, "minus_measured": {"bulk modulus": -0.3, "isotropic shear modulus": 1.5, "isotropic Poisson's ratio": -0.014, "elastic constant C₁₁": 7.4, "elastic constant C₁₂": -1.42, "elastic constant C₄₄": 0.37}}, {"method": "PBE+D3", "program": "our DFT code", "structure_from": "PBE+D3", "calculation": "small strains", "values": {"bulk modulus": 19.0, "isotropic shear modulus": 10.6, "isotropic Poisson's ratio": 0.265, "elastic constant C₁₁": 42.0, "elastic constant C₁₂": 7.4, "elastic constant C₄₄": 7.5}, "minus_measured": {"bulk modulus": 1.1, "isotropic shear modulus": 2.0, "isotropic Poisson's ratio": -0.009, "elastic constant C₁₁": 11.9, "elastic constant C₁₂": -1.72, "elastic constant C₄₄": 0.17}, "vCPU_hours": 0.0044, "longest_run": "Our DFT code, PBE+D3 relaxation in a fixed cell for the elastic constants (2 atoms, 7×7×7 k-mesh, 1 step): 2 s on 4 vCPUs (Intel Xeon)"}, {"method": "rev-vdW-DF2", "program": "VASP 6.6.1", "structure_from": "rev-vdW-DF2", "calculation": "small strains", "values": {"bulk modulus": 16.9, "isotropic shear modulus": 9.81, "isotropic Poisson's ratio": 0.257, "elastic constant C₁₁": 36.4, "elastic constant C₁₂": 7.2, "elastic constant C₄₄": 7.5}, "minus_measured": {"bulk modulus": -1.0, "isotropic shear modulus": 1.22, "isotropic Poisson's ratio": -0.017, "elastic constant C₁₁": 6.3, "elastic constant C₁₂": -1.92, "elastic constant C₄₄": 0.17}}, {"method": "revPBE+D3", "program": "our DFT code", "structure_from": "revPBE+D3", "calculation": "small strains", "values": {"bulk modulus": 19.2, "isotropic shear modulus": 11.2, "isotropic Poisson's ratio": 0.255, "elastic constant C₁₁": 45.6, "elastic constant C₁₂": 6.0, "elastic constant C₄₄": 7.5}, "minus_measured": {"bulk modulus": 1.3, "isotropic shear modulus": 2.6, "isotropic Poisson's ratio": -0.019, "elastic constant C₁₁": 15.5, "elastic constant C₁₂": -3.12, "elastic constant C₄₄": 0.17}, "vCPU_hours": 0.0044, "longest_run": "Our DFT code, revPBE+D3 relaxation in a fixed cell for the elastic constants (2 atoms, 7×7×7 k-mesh, 1 step): 2 s on 4 vCPUs (Intel Xeon)"}, {"method": "rVV10", "program": "VASP 6.6.1", "structure_from": "rVV10", "calculation": "small strains", "values": {"bulk modulus": 18.5, "isotropic shear modulus": 9.76, "isotropic Poisson's ratio": 0.276, "elastic constant C₁₁": 38.2, "elastic constant C₁₂": 8.7, "elastic constant C₄₄": 7.4}, "minus_measured": {"bulk modulus": 0.6, "isotropic shear modulus": 1.17, "isotropic Poisson's ratio": 0.002, "elastic constant C₁₁": 8.1, "elastic constant C₁₂": -0.42, "elastic constant C₄₄": 0.07}}, {"method": "vdW-DF-cx", "program": "VASP 6.6.1", "structure_from": "vdW-DF-cx", "calculation": "small strains", "values": {"bulk modulus": 16.4, "isotropic shear modulus": 9.56, "isotropic Poisson's ratio": 0.256, "elastic constant C₁₁": 36.7, "elastic constant C₁₂": 6.2, "elastic constant C₄₄": 6.9}, "minus_measured": {"bulk modulus": -1.5, "isotropic shear modulus": 0.97, "isotropic Poisson's ratio": -0.018, "elastic constant C₁₁": 6.6, "elastic constant C₁₂": -2.92, "elastic constant C₄₄": -0.43}}, {"method": "vdW-DF2", "program": "VASP 6.6.1", "structure_from": "vdW-DF2", "calculation": "small strains", "values": {"bulk modulus": 16.4, "isotropic shear modulus": 9.18, "isotropic Poisson's ratio": 0.265, "elastic constant C₁₁": 31.7, "elastic constant C₁₂": 8.8, "elastic constant C₄₄": 7.9}, "minus_measured": {"bulk modulus": -1.5, "isotropic shear modulus": 0.59, "isotropic Poisson's ratio": -0.009, "elastic constant C₁₁": 1.6, "elastic constant C₁₂": -0.32, "elastic constant C₄₄": 0.57}}, {"method": "vdW-DF3-opt2", "program": "VASP 6.6.1", "structure_from": "vdW-DF3-opt2", "calculation": "small strains", "values": {"bulk modulus": 17.7, "isotropic shear modulus": 10.1, "isotropic Poisson's ratio": 0.26, "elastic constant C₁₁": 38.3, "elastic constant C₁₂": 7.4, "elastic constant C₄₄": 7.6}, "minus_measured": {"bulk modulus": -0.2, "isotropic shear modulus": 1.5, "isotropic Poisson's ratio": -0.014, "elastic constant C₁₁": 8.2, "elastic constant C₁₂": -1.72, "elastic constant C₄₄": 0.27}}], "meta-GGAs": [{"method": "LAK", "program": "VASP 6.6.1", "relaxed_again_from": "LAK", "calculation": "small strains", "values": {"bulk modulus": 18.2, "isotropic shear modulus": 10.1, "isotropic Poisson's ratio": 0.266, "elastic constant C₁₁": 35.6, "elastic constant C₁₂": 9.5, "elastic constant C₄₄": 8.5}, "minus_measured": {"bulk modulus": 0.3, "isotropic shear modulus": 1.5, "isotropic Poisson's ratio": -0.008, "elastic constant C₁₁": 5.5, "elastic constant C₁₂": 0.38, "elastic constant C₄₄": 1.17}, "notes_on_the_results": {"notes": ["VASP left the PAW compensation charge out of the functional (LNOAUGXC), except in each run's rough start in PBEsol.", "The strained cells have a finer grid for the orbitals than the relaxation had (PREC = Accurate)."]}}, {"method": "MS2", "program": "VASP 6.6.1", "structure_from": "MS2", "calculation": "small strains", "values": {"bulk modulus": 16.3, "isotropic shear modulus": 9.78, "isotropic Poisson's ratio": 0.25, "elastic constant C₁₁": 33.3, "elastic constant C₁₂": 7.8, "elastic constant C₄₄": 8.2}, "minus_measured": {"bulk modulus": -1.6, "isotropic shear modulus": 1.19, "isotropic Poisson's ratio": -0.024, "elastic constant C₁₁": 3.2, "elastic constant C₁₂": -1.32, "elastic constant C₄₄": 0.87}}, {"method": "OFR2", "program": "VASP 6.6.1", "structure_from": "OFR2", "calculation": "small strains", "values": {"bulk modulus": 18.0, "elastic constant C₁₁": 38.1, "elastic constant C₁₂": 8.0}, "minus_measured": {"bulk modulus": 0.1, "elastic constant C₁₁": 8.0, "elastic constant C₁₂": -1.12}}, {"method": "revTPSS", "program": "VASP 6.6.1", "structure_from": "revTPSS", "calculation": "small strains", "values": {"bulk modulus": 15.0, "isotropic shear modulus": 9.09, "isotropic Poisson's ratio": 0.248, "elastic constant C₁₁": 32.4, "elastic constant C₁₂": 6.4, "elastic constant C₄₄": 7.1}, "minus_measured": {"bulk modulus": -2.9, "isotropic shear modulus": 0.5, "isotropic Poisson's ratio": -0.026, "elastic constant C₁₁": 2.3, "elastic constant C₁₂": -2.72, "elastic constant C₄₄": -0.23}}, {"method": "r²SCAN", "program": "our DFT code", "structure_from": "r²SCAN", "calculation": "small strains", "values": {"bulk modulus": 17.2, "isotropic shear modulus": 10.1, "isotropic Poisson's ratio": 0.255, "elastic constant C₁₁": 35.6, "elastic constant C₁₂": 8.0, "elastic constant C₄₄": 8.1}, "minus_measured": {"bulk modulus": -0.7, "isotropic shear modulus": 1.5, "isotropic Poisson's ratio": -0.019, "elastic constant C₁₁": 5.5, "elastic constant C₁₂": -1.12, "elastic constant C₄₄": 0.77}, "vCPU_hours": 0.016, "longest_run": "Our DFT code, r²SCAN relaxation in a fixed cell for the elastic constants (2 atoms, 7×7×7 k-mesh, 1 step): 9 s on 4 vCPUs (Intel Xeon)"}, {"method": "r²SCAN", "program": "VASP 6.6.1", "structure_from": "r²SCAN", "calculation": "small strains", "values": {"bulk modulus": 17.0, "isotropic shear modulus": 10.1, "isotropic Poisson's ratio": 0.251, "elastic constant C₁₁": 35.2, "elastic constant C₁₂": 7.9, "elastic constant C₄₄": 8.3}, "minus_measured": {"bulk modulus": -0.9, "isotropic shear modulus": 1.5, "isotropic Poisson's ratio": -0.023, "elastic constant C₁₁": 5.1, "elastic constant C₁₂": -1.22, "elastic constant C₄₄": 0.97}}, {"method": "r²SCAN+D3", "program": "our DFT code", "structure_from": "r²SCAN+D3", "calculation": "small strains", "values": {"bulk modulus": 18.8, "isotropic shear modulus": 11.1, "isotropic Poisson's ratio": 0.254, "elastic constant C₁₁": 40.8, "elastic constant C₁₂": 7.8, "elastic constant C₄₄": 8.5}, "minus_measured": {"bulk modulus": 0.9, "isotropic shear modulus": 2.5, "isotropic Poisson's ratio": -0.02, "elastic constant C₁₁": 10.7, "elastic constant C₁₂": -1.32, "elastic constant C₄₄": 1.17}, "vCPU_hours": 0.0067, "longest_run": "Our DFT code, r²SCAN+D3 relaxation in a fixed cell for the elastic constants (2 atoms, 7×7×7 k-mesh, 1 step): 3 s on 4 vCPUs (Intel Xeon)"}, {"method": "r²SCAN+D4", "program": "our DFT code", "structure_from": "r²SCAN+D4", "calculation": "small strains", "values": {"bulk modulus": 17.9, "isotropic shear modulus": 10.5, "isotropic Poisson's ratio": 0.254, "elastic constant C₁₁": 37.8, "elastic constant C₁₂": 8.0, "elastic constant C₄₄": 8.3}, "minus_measured": {"bulk modulus": 0.0, "isotropic shear modulus": 1.9, "isotropic Poisson's ratio": -0.02, "elastic constant C₁₁": 7.7, "elastic constant C₁₂": -1.12, "elastic constant C₄₄": 0.97}, "vCPU_hours": 0.011, "longest_run": "Our DFT code, r²SCAN+D4 relaxation in a fixed cell for the elastic constants (2 atoms, 7×7×7 k-mesh, 1 step): 4 s on 4 vCPUs (Intel Xeon)"}, {"method": "r²SCAN+rVV10", "program": "our DFT code", "structure_from": "r²SCAN+rVV10", "calculation": "small strains", "values": {"bulk modulus": 18.9, "isotropic shear modulus": 11.0, "isotropic Poisson's ratio": 0.256, "elastic constant C₁₁": 40.9, "elastic constant C₁₂": 7.9, "elastic constant C₄₄": 8.3}, "minus_measured": {"bulk modulus": 1.0, "isotropic shear modulus": 2.4, "isotropic Poisson's ratio": -0.018, "elastic constant C₁₁": 10.8, "elastic constant C₁₂": -1.22, "elastic constant C₄₄": 0.97}, "vCPU_hours": 0.012, "longest_run": "Our DFT code, r²SCAN+rVV10 relaxation in a fixed cell for the elastic constants (2 atoms, 7×7×7 k-mesh, 1 step): 6 s on 4 vCPUs (Intel Xeon)"}, {"method": "r²SCAN+rVV10, Reuss's bound at 300 K", "program": "Our DFT code; the learned potential PET-OMAD; the learned potential PET-MAD; the learned potential PET-OMat", "structure_from": "r²SCAN+rVV10", "calculation": "quasi-harmonic phonons", "notes": ["Learned potentials only chose its wavevectors and screened its stability."], "values": {"bulk modulus": 16.3}, "details": {"bulk modulus": "and 18.9 at 0 K without vibrations"}, "minus_measured": {"bulk modulus": -1.6}, "vCPU_hours": 2.8, "longest_run": "Our DFT code, r²SCAN+rVV10 single point (8 atoms, 45 k-points): 4.5 min on 4 vCPUs (Intel Xeon)"}, {"method": "SCAN", "program": "VASP 6.6.1", "relaxed_again_from": "SCAN", "calculation": "small strains", "values": {"bulk modulus": 17.6, "isotropic shear modulus": 10.1, "isotropic Poisson's ratio": 0.258, "elastic constant C₁₁": 36.3, "elastic constant C₁₂": 8.2, "elastic constant C₄₄": 8.1}, "minus_measured": {"bulk modulus": -0.3, "isotropic shear modulus": 1.5, "isotropic Poisson's ratio": -0.016, "elastic constant C₁₁": 6.2, "elastic constant C₁₂": -0.92, "elastic constant C₄₄": 0.77}, "notes_on_the_results": {"notes": ["VASP left the PAW compensation charge out of the functional (LNOAUGXC), except in each run's rough start in PBEsol.", "The strained cells have a finer grid for the orbitals than the relaxation had (PREC = Accurate)."]}}], "hybrid functionals": [{"method": "B3LYP", "program": "our DFT code", "structure_from": "B3LYP", "calculation": "small strains in a hybrid", "notes": ["Our DFT code strained the relaxed crystal in B3LYP. Its stresses are corrected for a coarse k-mesh by runs of r²SCAN."], "values": {"bulk modulus": 14.5, "isotropic shear modulus": 8.14, "isotropic Poisson's ratio": 0.263, "elastic constant C₁₁": 26.0, "elastic constant C₁₂": 8.7, "elastic constant C₄₄": 7.8}, "minus_measured": {"bulk modulus": -3.4, "isotropic shear modulus": -0.45, "isotropic Poisson's ratio": -0.011, "elastic constant C₁₁": -4.1, "elastic constant C₁₂": -0.42, "elastic constant C₄₄": 0.47}, "vCPU_hours": 0.076, "longest_run": "Our DFT code, r²SCAN relaxation in a fixed cell for the elastic constants (2 atoms, 7×7×7 k-mesh, 1 step): 7 s on 4 vCPUs (AMD EPYC)"}, {"method": "HSE06", "program": "our DFT code", "structure_from": "HSE06", "calculation": "small strains in HSE06", "notes": ["Our DFT code strained the relaxed crystal in HSE06. Its stresses are corrected for a coarse k-mesh by runs of r²SCAN."], "values": {"bulk modulus": 15.7, "isotropic shear modulus": 8.92, "isotropic Poisson's ratio": 0.261, "elastic constant C₁₁": 31.0, "elastic constant C₁₂": 8.0, "elastic constant C₄₄": 7.5}, "minus_measured": {"bulk modulus": -2.2, "isotropic shear modulus": 0.33, "isotropic Poisson's ratio": -0.013, "elastic constant C₁₁": 0.9, "elastic constant C₁₂": -1.12, "elastic constant C₄₄": 0.17}, "vCPU_hours": 0.073, "longest_run": "Our DFT code, r²SCAN relaxation in a fixed cell for the elastic constants (2 atoms, 7×7×7 k-mesh, 1 step): 10 s on 4 vCPUs (Intel Xeon)"}, {"method": "HSE06+D3", "program": "our DFT code", "structure_from": "HSE06+D3", "calculation": "small strains in HSE06", "notes": ["Our DFT code strained the relaxed crystal in HSE06+D3. Its stresses are corrected for a coarse k-mesh by runs of r²SCAN+rVV10."], "values": {"bulk modulus": 20.8, "isotropic shear modulus": 12.0, "isotropic Poisson's ratio": 0.258, "elastic constant C₁₁": 47.5, "elastic constant C₁₂": 7.5, "elastic constant C₄₄": 8.4}, "minus_measured": {"bulk modulus": 2.9, "isotropic shear modulus": 3.4, "isotropic Poisson's ratio": -0.016, "elastic constant C₁₁": 17.4, "elastic constant C₁₂": -1.62, "elastic constant C₄₄": 1.07}, "vCPU_hours": 0.11, "longest_run": "Our DFT code, r²SCAN+rVV10 relaxation in a fixed cell for the elastic constants (2 atoms, 7×7×7 k-mesh, 1 step): 14 s on 4 vCPUs (Intel Xeon)"}, {"method": "HSEsol", "program": "our DFT code", "structure_from": "HSEsol", "calculation": "small strains in a hybrid", "notes": ["Our DFT code strained the relaxed crystal in HSEsol. Its stresses are corrected for a coarse k-mesh by runs of r²SCAN."], "values": {"bulk modulus": 17.2, "isotropic shear modulus": 9.59, "isotropic Poisson's ratio": 0.265, "elastic constant C₁₁": 36.0, "elastic constant C₁₂": 7.8, "elastic constant C₄₄": 7.4}, "minus_measured": {"bulk modulus": -0.7, "isotropic shear modulus": 1.0, "isotropic Poisson's ratio": -0.009, "elastic constant C₁₁": 5.9, "elastic constant C₁₂": -1.32, "elastic constant C₄₄": 0.07}, "vCPU_hours": 0.07, "longest_run": "Our DFT code, HSEsol relaxation in a fixed cell for the elastic constants (2 atoms, 4×4×4 k-mesh, 1 step): 6 s on 16 vCPUs (AMD EPYC)"}, {"method": "PBE0", "program": "our DFT code", "structure_from": "PBE0", "calculation": "small strains in a hybrid", "notes": ["Our DFT code strained the relaxed crystal in PBE0. Its stresses are corrected for a coarse k-mesh by runs of r²SCAN."], "values": {"bulk modulus": 15.9, "isotropic shear modulus": 9.01, "isotropic Poisson's ratio": 0.261, "elastic constant C₁₁": 31.6, "elastic constant C₁₂": 8.0, "elastic constant C₄₄": 7.5}, "minus_measured": {"bulk modulus": -2.0, "isotropic shear modulus": 0.42, "isotropic Poisson's ratio": -0.013, "elastic constant C₁₁": 1.5, "elastic constant C₁₂": -1.12, "elastic constant C₄₄": 0.17}, "vCPU_hours": 0.073, "longest_run": "Our DFT code, PBE0 relaxation in a fixed cell for the elastic constants (2 atoms, 4×4×4 k-mesh, 1 step): 6 s on 16 vCPUs (AMD EPYC)"}, {"method": "r²SCAN0", "program": "our DFT code", "structure_from": "r²SCAN0", "calculation": "small strains in a hybrid", "notes": ["Our DFT code strained the relaxed crystal in r²SCAN0. Its stresses are corrected for a coarse k-mesh by runs of r²SCAN."], "values": {"bulk modulus": 16.9, "isotropic shear modulus": 10.0, "isotropic Poisson's ratio": 0.253, "elastic constant C₁₁": 35.0, "elastic constant C₁₂": 7.9, "elastic constant C₄₄": 8.2}, "minus_measured": {"bulk modulus": -1.0, "isotropic shear modulus": 1.4, "isotropic Poisson's ratio": -0.021, "elastic constant C₁₁": 4.9, "elastic constant C₁₂": -1.22, "elastic constant C₄₄": 0.87}, "vCPU_hours": 0.12, "longest_run": "Our DFT code, r²SCAN0 relaxation in a fixed cell for the elastic constants (2 atoms, 4×4×4 k-mesh, 1 step): 13 s on 16 vCPUs (AMD EPYC)"}, {"method": "r²SCANh", "program": "our DFT code", "structure_from": "r²SCANh", "calculation": "small strains in a hybrid", "notes": ["Our DFT code strained the relaxed crystal in r²SCANh. Its stresses are corrected for a coarse k-mesh by runs of r²SCAN."], "values": {"bulk modulus": 17.0, "isotropic shear modulus": 10.0, "isotropic Poisson's ratio": 0.253, "elastic constant C₁₁": 35.2, "elastic constant C₁₂": 7.9, "elastic constant C₄₄": 8.1}, "minus_measured": {"bulk modulus": -0.9, "isotropic shear modulus": 1.4, "isotropic Poisson's ratio": -0.021, "elastic constant C₁₁": 5.1, "elastic constant C₁₂": -1.22, "elastic constant C₄₄": 0.77}, "vCPU_hours": 0.12, "longest_run": "Our DFT code, r²SCANh relaxation in a fixed cell for the elastic constants (2 atoms, 4×4×4 k-mesh, 1 step): 11 s on 16 vCPUs (AMD EPYC)"}], "the RPA": [{"method": "RPA", "program": "our DFT code", "structure_from": "r²SCAN+rVV10", "calculation": "the RPA on the bulk modulus", "uncertainty_of_the_calculation": {"bulk modulus": 1.1}, "notes": ["Only the RPA's energies were repeated. The cells and the curve's shape are the same in both results."], "values": {"bulk modulus": 18.6}, "minus_measured": {"bulk modulus": 0.7}, "vCPU_hours": 3.8, "longest_run": "Our DFT code, RPA@r²SCAN total energy with its ground state (2 atoms, 3×3×3 k-mesh, 513 empty bands, 400 eV response cutoff): 3.2 min on 16 vCPUs (AMD EPYC)"}, {"method": "RPA", "program": "VASP 6.6.1; our DFT code", "structure_from": "r²SCAN+rVV10", "calculation": "the RPA on the bulk modulus", "qualified_as": {"bulk modulus": "on PBEsol's orbitals, and not r²SCAN's"}, "uncertainty_of_the_calculation": {"bulk modulus": 1.4}, "values": {"bulk modulus": 16.7}, "minus_measured": {"bulk modulus": -1.2}}], "quantum Monte Carlo and coupled clusters": [{"method": "AFQMC, under hydrostatic pressure", "program": "Our DFT code; VASP 6.6.1", "structure_from": "r²SCAN+rVV10", "calculation": "AFQMC on the volume", "qualified_as": {"bulk modulus": "in a supercell of 8 atoms, carried to the infinite crystal by the RPA"}, "uncertainty_of_the_calculation": {"bulk modulus": 2.0}, "notes": ["Our DFT code calculated the energy by auxiliary-field quantum Monte Carlo (AFQMC) at 29.61, 32.72 and 36.17 Å³ per atom, in a supercell of 8 atoms at one k-point, with a basis made from PBEsol's orbitals. VASP carried it to the infinite crystal by the random-phase approximation (RPA) on Hartree–Fock orbitals."], "values": {"bulk modulus": 17.5}, "minus_measured": {"bulk modulus": -0.4}}]}, "notes_on_the_results": {"notes_on_several_methods": [{"methods": ["MS2", "OFR2", "revTPSS", "r²SCAN in VASP 6.6.1, on the structure from r²SCAN"]}]}}